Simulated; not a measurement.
{"formula": "Ni3S4", "space_group": "Fd-3m", "property": "cell", "units": {"volume": "Å³ per atom", "a": "Å"}, "notes": ["The measured volume is a single paper's, mostly at room temperature, and other papers' can differ from it by 1 or 2%.", "A calculated cell leaves out zero-point and thermal expansion, unless its method names them.", "The starting structure is a measured one from the Crystallography Open Database, with 14 atoms in the primitive cell.", "The ground states with a U are in PBE+U (U = 6.2 eV on Ni).", "Each ground state has the lowest of a few collinear magnetic orders, which needn't be the real crystal's.", "A method without structure_from relaxed the crystal itself. Its time sums all of its runs on this crystal, with any search of magnetic orders. A method with structure_from starts from that ground state, whose runs its time leaves out, and so does one with relaxed_again_from, which then relaxes the crystal by its own method. Runs on elements and free atoms, which many crystals share, are mostly left out too. Machines differ, so like runs' times can differ severalfold. K-points are counted before symmetry."], "notes_on_several_methods": [{"methods": ["MACE-MPA-0 (a learned potential that was trained on PBE), at its own relaxed structure and not DFT's", "PET-OMat (a learned potential that was trained on PBE), at its own relaxed structure and not DFT's", "PET-OMATPES (a learned potential that was trained on r²SCAN), at its own relaxed structure and not DFT's", "LAK", "MS2", "r²SCAN", "r²SCAN+D3", "r²SCAN+D4", "r²SCAN+rVV10"], "note": "The ground state's runs didn't search the filling of the open d or f shell, so a state of lower energy, perhaps with a gap, may have been missed."}], "caution": "Some of these results are doubtful; see the notes after them.", "measured": [{"quantity": "volume", "value": 15.1, "conditions": "at an unlisted temperature", "source": "Arkiv for Mineralogi och Geologi 24, 1, 1947; COD 9009863", "remark": "Cells that old were often given in kX units, and so may be 0.2% too short."}, {"quantity": "a", "value": 9.457, "conditions": "at an unlisted temperature", "source": "Arkiv for Mineralogi och Geologi 24, 1, 1947; COD 9009863"}], "calculated": {"learned potentials": [{"method": "MACE-MPA-0 (a learned potential that was trained on PBE), at its own relaxed structure and not DFT's", "program": "UPET 0.3.1; MACE 0.3.16; ASE 3.30", "calculation": "a look by learned potentials", "values": {"volume": 15.18}, "minus_measured": {"volume": 0.08}, "vCPU_hours": 0.37, "longest_run": "The learned potentials MACE-MPA-0, PET-MAD, PET-OMat and PET-OMATPES, relaxation in each (32 atoms): 1.9 min on 4 vCPUs (AMD EPYC)", "time_is_shared_with": ["PET-OMATPES", "PET-OMat"]}, {"method": "PET-OMat (a learned potential that was trained on PBE), at its own relaxed structure and not DFT's", "program": "UPET 0.3.1; MACE 0.3.16; ASE 3.30", "calculation": "a look by learned potentials", "values": {"volume": 14.97}, "minus_measured": {"volume": -0.13}, "vCPU_hours": 0.37, "longest_run": "The learned potentials MACE-MPA-0, PET-MAD, PET-OMat and PET-OMATPES, relaxation in each (32 atoms): 1.9 min on 4 vCPUs (AMD EPYC)", "time_is_shared_with": ["PET-OMATPES", "MACE-MPA-0"]}, {"method": "PET-OMATPES (a learned potential that was trained on r²SCAN), at its own relaxed structure and not DFT's", "program": "UPET 0.3.1; MACE 0.3.16; ASE 3.30", "calculation": "a look by learned potentials", "values": {"volume": 14.8}, "minus_measured": {"volume": -0.3}, "vCPU_hours": 0.37, "longest_run": "The learned potentials MACE-MPA-0, PET-MAD, PET-OMat and PET-OMATPES, relaxation in each (32 atoms): 1.9 min on 4 vCPUs (AMD EPYC)", "time_is_shared_with": ["PET-OMat", "MACE-MPA-0"]}], "the local density approximation": [{"method": "LDA", "program": "our DFT code", "values": {"volume": 14.0, "a": 9.221}, "minus_measured": {"volume": -1.1, "a": -0.236}, "volume_above_measured_percent": -7.3, "magnetic_order": "none", "vCPU_hours": 0.33, "longest_run": "Our DFT code, LDA single point (28 atoms, 108 k-points, spin-polarised, light settings): 46 s on 4 vCPUs (AMD EPYC)"}], "GGAs": [{"method": "AM05", "program": "VASP 6.6.1", "values": {"volume": 14.38, "a": 9.304}, "minus_measured": {"volume": -0.72, "a": -0.153}, "volume_above_measured_percent": -4.8, "magnetic_order": "none"}, {"method": "BLYP", "program": "our DFT code", "values": {"volume": 16.15, "a": 9.671}, "minus_measured": {"volume": 1.05, "a": 0.214}, "volume_above_measured_percent": 7.0, "magnetic_order": "none", "vCPU_hours": 0.39, "longest_run": "Our DFT code, BLYP single point (28 atoms, 108 k-points, spin-polarised, light settings): 26 s on 16 vCPUs (Intel Xeon)"}, {"method": "PBE", "program": "VASP 6.6.1", "values": {"volume": 15.13, "a": 9.463}, "minus_measured": {"volume": 0.03, "a": 0.006}, "volume_above_measured_percent": 0.2, "magnetic_order": "none"}, {"method": "PBE", "program": "our DFT code", "values": {"volume": 15.11, "a": 9.458}, "minus_measured": {"volume": 0.01, "a": 0.001}, "volume_above_measured_percent": 0.0, "magnetic_order": "none", "vCPU_hours": 0.48, "longest_run": "Our DFT code, PBE single point (28 atoms, 108 k-points, spin-polarised, light settings): 40 s on 16 vCPUs (Intel Xeon)"}, {"method": "PBEsol", "program": "our DFT code", "values": {"volume": 14.39, "a": 9.307}, "minus_measured": {"volume": -0.71, "a": -0.15}, "volume_above_measured_percent": -4.7, "magnetic_order": "none", "vCPU_hours": 0.5, "longest_run": "Our DFT code, PBEsol single point (28 atoms, 108 k-points, spin-polarised, light settings): 33 s on 16 vCPUs (AMD EPYC)"}, {"method": "PBEsol", "program": "VASP 6.6.1", "values": {"volume": 14.42, "a": 9.311}, "minus_measured": {"volume": -0.68, "a": -0.146}, "volume_above_measured_percent": -4.5, "magnetic_order": "none"}, {"method": "revPBE", "program": "our DFT code", "values": {"volume": 15.44, "a": 9.527}, "minus_measured": {"volume": 0.34, "a": 0.07}, "volume_above_measured_percent": 2.2, "magnetic_order": "none", "vCPU_hours": 0.42, "longest_run": "Our DFT code, revPBE single point (28 atoms, 108 k-points, spin-polarised, light settings): 27 s on 16 vCPUs (AMD EPYC)"}, {"method": "RPBE", "program": "our DFT code", "values": {"volume": 15.58, "a": 9.555}, "minus_measured": {"volume": 0.48, "a": 0.098}, "volume_above_measured_percent": 3.1, "magnetic_order": "none", "vCPU_hours": 0.41, "longest_run": "Our DFT code, RPBE single point (14 atoms, 6×6×6 k-mesh, spin-polarised, light settings): 22 s on 4 vCPUs (AMD EPYC)"}], "GGAs with dispersion forces": [{"method": "BEEF-vdW", "program": "VASP 6.6.1", "values": {"volume": 15.46, "a": 9.53}, "minus_measured": {"volume": 0.36, "a": 0.073}, "volume_above_measured_percent": 2.3, "magnetic_order": "none"}, {"method": "optB86b-vdW", "program": "VASP 6.6.1", "values": {"volume": 14.84, "a": 9.402}, "minus_measured": {"volume": -0.26, "a": -0.055}, "volume_above_measured_percent": -1.7, "magnetic_order": "none"}, {"method": "optB88-vdW", "program": "VASP 6.6.1", "values": {"volume": 15.18, "a": 9.474}, "minus_measured": {"volume": 0.08, "a": 0.017}, "volume_above_measured_percent": 0.5, "magnetic_order": "none"}, {"method": "PBE+D3", "program": "our DFT code", "caution": "Some of these results are doubtful; see the notes after them.", "values": {"volume": 14.69, "a": 9.371}, "minus_measured": {"volume": -0.41, "a": -0.086}, "volume_above_measured_percent": -2.7, "magnetic_order": "none", "vCPU_hours": 0.43, "longest_run": "Our DFT code, PBE+D3 single point (28 atoms, 108 k-points, spin-polarised, light settings): 28 s on 16 vCPUs (Intel Xeon)"}, {"method": "rev-vdW-DF2", "program": "VASP 6.6.1", "values": {"volume": 14.87, "a": 9.409}, "minus_measured": {"volume": -0.23, "a": -0.048}, "volume_above_measured_percent": -1.5, "magnetic_order": "none"}, {"method": "revPBE+D3", "program": "our DFT code", "caution": "Some of these results are doubtful; see the notes after them.", "values": {"volume": 14.5, "a": 9.329}, "minus_measured": {"volume": -0.6, "a": -0.128}, "volume_above_measured_percent": -4.0, "magnetic_order": "none", "vCPU_hours": 0.36, "longest_run": "Our DFT code, revPBE+D3 single point (28 atoms, 108 k-points, spin-polarised, light settings): 21 s on 16 vCPUs (AMD EPYC)"}, {"method": "rVV10", "program": "VASP 6.6.1", "values": {"volume": 15.54, "a": 9.548}, "minus_measured": {"volume": 0.44, "a": 0.091}, "volume_above_measured_percent": 2.9, "magnetic_order": "none"}, {"method": "vdW-DF-cx", "program": "VASP 6.6.1", "values": {"volume": 14.61, "a": 9.353}, "minus_measured": {"volume": -0.49, "a": -0.104}, "volume_above_measured_percent": -3.3, "magnetic_order": "none"}, {"method": "vdW-DF2", "program": "VASP 6.6.1", "values": {"volume": 16.73, "a": 9.785}, "minus_measured": {"volume": 1.63, "a": 0.328}, "volume_above_measured_percent": 10.8, "magnetic_order": "none"}, {"method": "vdW-DF3-opt2", "program": "VASP 6.6.1", "values": {"volume": 14.83, "a": 9.399}, "minus_measured": {"volume": -0.27, "a": -0.058}, "volume_above_measured_percent": -1.8, "magnetic_order": "none"}], "meta-GGAs": [{"method": "LAK", "program": "VASP 6.6.1", "values": {"volume": 16.43, "a": 9.727}, "minus_measured": {"volume": 1.33, "a": 0.27}, "volume_above_measured_percent": 8.8, "magnetic_order": "ferrimagnetic"}, {"method": "MS2", "program": "VASP 6.6.1", "notes": ["In our tests on magnetic metals, MS2's runs in VASP on one structure settled in states up to 0.17 eV per atom apart."], "values": {"volume": 15.25, "a": 9.487}, "minus_measured": {"volume": 0.15, "a": 0.03}, "volume_above_measured_percent": 1.0, "magnetic_order": "ferrimagnetic"}, {"method": "OFR2", "program": "VASP 6.6.1", "values": {"volume": 14.67, "a": 9.366}, "minus_measured": {"volume": -0.43, "a": -0.091}, "volume_above_measured_percent": -2.9, "magnetic_order": "none"}, {"method": "revTPSS", "program": "VASP 6.6.1", "values": {"volume": 14.7, "a": 9.372}, "minus_measured": {"volume": -0.4, "a": -0.085}, "volume_above_measured_percent": -2.7, "magnetic_order": "none"}, {"method": "r²SCAN", "program": "our DFT code", "values": {"volume": 14.93, "a": 9.42}, "minus_measured": {"volume": -0.17, "a": -0.037}, "volume_above_measured_percent": -1.2, "magnetic_order": "ferrimagnetic", "vCPU_hours": 1.3, "H100_GPU_hours": 0.0012, "longest_run": "Our DFT code, r²SCAN single point (14 atoms, 6×6×6 k-mesh, spin-polarised, light settings): 6.9 min on 4 vCPUs (AMD EPYC 9R45)"}, {"method": "r²SCAN", "program": "VASP 6.6.1", "values": {"volume": 14.94, "a": 9.422}, "minus_measured": {"volume": -0.16, "a": -0.035}, "volume_above_measured_percent": -1.1, "magnetic_order": "ferrimagnetic"}, {"method": "r²SCAN+D3", "program": "our DFT code", "caution": "Some of these results are doubtful; see the notes after them.", "values": {"volume": 14.69, "a": 9.371}, "minus_measured": {"volume": -0.41, "a": -0.086}, "volume_above_measured_percent": -2.7, "magnetic_order": "ferrimagnetic", "vCPU_hours": 1.2, "longest_run": "Our DFT code, r²SCAN+D3 single point (14 atoms, 6×6×6 k-mesh, spin-polarised, light settings): 3.4 min on 4 vCPUs (AMD EPYC)"}, {"method": "r²SCAN+D4", "program": "our DFT code", "values": {"volume": 14.72, "a": 9.375}, "minus_measured": {"volume": -0.38, "a": -0.082}, "volume_above_measured_percent": -2.6, "magnetic_order": "ferrimagnetic", "vCPU_hours": 1.1, "longest_run": "Our DFT code, r²SCAN+D4 single point (14 atoms, 6×6×6 k-mesh, spin-polarised, light settings): 3.2 min on 4 vCPUs (AMD EPYC)"}, {"method": "r²SCAN+rVV10", "program": "our DFT code", "values": {"volume": 14.74, "a": 9.38}, "minus_measured": {"volume": -0.36, "a": -0.077}, "volume_above_measured_percent": -2.4, "magnetic_order": "ferrimagnetic", "vCPU_hours": 1.4, "longest_run": "Our DFT code, r²SCAN+rVV10 single point (14 atoms, 6×6×6 k-mesh, spin-polarised, light settings): 95 s on 16 vCPUs (AMD EPYC)"}, {"method": "r²SCAN-L", "program": "VASP 6.6.1", "values": {"volume": 15.07, "a": 9.45}, "minus_measured": {"volume": -0.03, "a": -0.007}, "volume_above_measured_percent": -0.2, "magnetic_order": "none"}], "functionals with a Hubbard U": [{"method": "PBE+U", "program": "our DFT code", "values": {"volume": 16.81}, "minus_measured": {"volume": 1.71}, "volume_above_measured_percent": 11.3, "magnetic_order": "ferrimagnetic", "vCPU_hours": 3.5, "longest_run": "Our DFT code, PBE+U search for the lowest filling of the orbitals (14 atoms, 2×2×2 k-mesh, spin-polarised, light settings): 3.9 min on 4 vCPUs (AMD EPYC)", "notes_on_the_results": {"notes": ["Its relaxed structure has space group Ima2."]}}], "hybrid functionals": [{"method": "B3LYP", "program": "our DFT code", "values": {"volume": 16.6, "a": 9.76}, "minus_measured": {"volume": 1.5, "a": 0.303}, "volume_above_measured_percent": 9.9, "magnetic_order": "ferrimagnetic", "vCPU_hours": 11, "H100_GPU_hours": 0.038, "longest_run": "Our DFT code, r²SCAN+U single point, with its SCF unconverged (28 atoms, 108 k-points, spin-polarised, light settings): 39 min on 4 vCPUs (Intel Xeon 6975P-C)"}, {"method": "HSE06", "program": "our DFT code", "values": {"volume": 15.87, "a": 9.615}, "minus_measured": {"volume": 0.77, "a": 0.158}, "volume_above_measured_percent": 5.1, "magnetic_order": "ferrimagnetic", "vCPU_hours": 15, "H100_GPU_hours": 0.038, "longest_run": "Our DFT code, r²SCAN+U single point, with its SCF unconverged (28 atoms, 108 k-points, spin-polarised, light settings): 39 min on 4 vCPUs (Intel Xeon 6975P-C)"}, {"method": "HSE06+D3", "program": "our DFT code", "caution": "Some of these results are doubtful; see the notes after them.", "values": {"volume": 15.46, "a": 9.531}, "minus_measured": {"volume": 0.36, "a": 0.074}, "volume_above_measured_percent": 2.4, "magnetic_order": "ferrimagnetic", "vCPU_hours": 10, "longest_run": "Our DFT code, HSE06+D3 relaxation (14 atoms, 4×4×4 k-mesh, spin-polarised, 6 steps): 8.0 min on 16 vCPUs (AMD EPYC)"}, {"method": "HSEsol", "program": "our DFT code", "values": {"volume": 15.1, "a": 9.456}, "minus_measured": {"volume": 0.0, "a": -0.001}, "volume_above_measured_percent": 0.0, "magnetic_order": "ferrimagnetic", "vCPU_hours": 13, "H100_GPU_hours": 0.038, "longest_run": "Our DFT code, r²SCAN+U single point, with its SCF unconverged (28 atoms, 108 k-points, spin-polarised, light settings): 39 min on 4 vCPUs (Intel Xeon 6975P-C)"}, {"method": "PBE0", "program": "our DFT code", "values": {"volume": 15.87, "a": 9.614}, "minus_measured": {"volume": 0.77, "a": 0.157}, "volume_above_measured_percent": 5.1, "magnetic_order": "ferrimagnetic", "vCPU_hours": 20, "H100_GPU_hours": 0.038, "longest_run": "Our DFT code, r²SCAN+U single point, with its SCF unconverged (28 atoms, 108 k-points, spin-polarised, light settings): 39 min on 4 vCPUs (Intel Xeon 6975P-C)"}, {"method": "r²SCAN0", "program": "our DFT code", "values": {"volume": 16.24, "a": 9.689}, "minus_measured": {"volume": 1.14, "a": 0.232}, "volume_above_measured_percent": 7.5, "magnetic_order": "ferrimagnetic", "vCPU_hours": 11, "H100_GPU_hours": 0.038, "longest_run": "Our DFT code, r²SCAN+U single point, with its SCF unconverged (28 atoms, 108 k-points, spin-polarised, light settings): 39 min on 4 vCPUs (Intel Xeon 6975P-C)"}, {"method": "r²SCANh", "program": "our DFT code", "values": {"volume": 15.55, "a": 9.55}, "minus_measured": {"volume": 0.45, "a": 0.093}, "volume_above_measured_percent": 3.0, "magnetic_order": "ferrimagnetic", "vCPU_hours": 11, "H100_GPU_hours": 0.038, "longest_run": "Our DFT code, r²SCAN+U single point, with its SCF unconverged (28 atoms, 108 k-points, spin-polarised, light settings): 39 min on 4 vCPUs (Intel Xeon 6975P-C)"}]}, "without_a_value": [{"methods": ["r²SCAN in ABINIT"], "why": "It gave no result. The electrons did not reach self-consistency."}, {"methods": ["SCAN in VASP"], "why": "Our set-up doesn't run it."}], "notes_on_the_results": {"notes_on_several_methods": [{"methods": ["PBE+D3", "revPBE+D3", "r²SCAN+D3", "HSE06+D3"], "note": "D3's coefficients change steeply with this crystal's size, which may have given it a false cell, energy, modulus or magnetic order."}]}}